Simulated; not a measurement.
{"formula": "SrTa2O6", "space_group": "Pnma", "property": "cell", "units": {"volume": "Å³ per atom", "a": "Å", "b": "Å", "c": "Å"}, "notes": ["The measured volume is a single paper's, mostly at room temperature, and other papers' can differ from it by 1 or 2%.", "A calculated cell leaves out zero-point and thermal expansion, unless its method names them.", "The starting structure is a measured one from the Crystallography Open Database, with 36 atoms in the primitive cell.", "A method without structure_from relaxed the crystal itself. Its time sums all of its runs on this crystal, with any search of magnetic orders. A method with structure_from starts from that ground state, whose runs its time leaves out, and so does one with relaxed_again_from, which then relaxes the crystal by its own method. Runs on elements and free atoms, which many crystals share, are mostly left out too. Machines differ, so like runs' times can differ severalfold. K-points are counted before symmetry."], "measured": [{"quantity": "volume", "value": 13.12, "conditions": "at an unlisted temperature", "source": "Zhurnal Neorganicheskoi Khimii 38, 1071, 1993; COD 1534928"}, {"quantity": "a", "value": 11.013, "conditions": "at an unlisted temperature", "source": "Zhurnal Neorganicheskoi Khimii 38, 1071, 1993; COD 1534928"}, {"quantity": "b", "value": 7.632, "conditions": "at an unlisted temperature", "source": "Zhurnal Neorganicheskoi Khimii 38, 1071, 1993; COD 1534928"}, {"quantity": "c", "value": 5.621, "conditions": "at an unlisted temperature", "source": "Zhurnal Neorganicheskoi Khimii 38, 1071, 1993; COD 1534928"}], "calculated": {"the local density approximation": [{"method": "LDA", "program": "our DFT code", "values": {"volume": 12.68, "a": 10.945, "b": 7.552, "c": 5.52}, "minus_measured": {"volume": -0.44, "a": -0.068, "b": -0.08, "c": -0.101}, "volume_above_measured_percent": -3.4, "vCPU_hours": 0.21, "longest_run": "Our DFT code, LDA single point (36 atoms, 24 k-points, spin-polarised): 45 s on 4 vCPUs (AMD EPYC)"}], "GGAs": [{"method": "AM05", "program": "VASP 6.6.1", "values": {"volume": 13.14, "a": 11.058, "b": 7.634, "c": 5.605}, "minus_measured": {"volume": 0.02, "a": 0.045, "b": 0.002, "c": -0.016}, "volume_above_measured_percent": 0.2}, {"method": "BLYP", "program": "our DFT code", "values": {"volume": 13.93, "a": 11.291, "b": 7.756, "c": 5.725}, "minus_measured": {"volume": 0.81, "a": 0.278, "b": 0.124, "c": 0.104}, "volume_above_measured_percent": 6.1, "vCPU_hours": 0.31, "longest_run": "Our DFT code, BLYP single point (36 atoms, 24 k-points, spin-polarised): 46 s on 4 vCPUs (AMD EPYC)"}, {"method": "PBE", "program": "VASP 6.6.1", "values": {"volume": 13.53, "a": 11.162, "b": 7.701, "c": 5.668}, "minus_measured": {"volume": 0.41, "a": 0.149, "b": 0.069, "c": 0.047}, "volume_above_measured_percent": 3.1}, {"method": "PBE", "program": "our DFT code", "values": {"volume": 13.52, "a": 11.16, "b": 7.698, "c": 5.666}, "minus_measured": {"volume": 0.4, "a": 0.147, "b": 0.066, "c": 0.045}, "volume_above_measured_percent": 3.0, "vCPU_hours": 0.26, "longest_run": "Our DFT code, PBE single point (36 atoms, 24 k-points, spin-polarised): 46 s on 4 vCPUs (AMD EPYC)"}, {"method": "PBEsol", "program": "our DFT code", "values": {"volume": 13.05, "a": 11.035, "b": 7.62, "c": 5.586}, "minus_measured": {"volume": -0.07, "a": 0.022, "b": -0.012, "c": -0.035}, "volume_above_measured_percent": -0.6, "vCPU_hours": 0.21, "longest_run": "Our DFT code, PBEsol single point (36 atoms, 24 k-points, spin-polarised): 46 s on 4 vCPUs (AMD EPYC)"}, {"method": "PBEsol", "program": "VASP 6.6.1", "values": {"volume": 13.07, "a": 11.039, "b": 7.623, "c": 5.59}, "minus_measured": {"volume": -0.05, "a": 0.026, "b": -0.009, "c": -0.031}, "volume_above_measured_percent": -0.4}, {"method": "revPBE", "program": "our DFT code", "values": {"volume": 13.81, "a": 11.232, "b": 7.745, "c": 5.717}, "minus_measured": {"volume": 0.69, "a": 0.219, "b": 0.113, "c": 0.096}, "volume_above_measured_percent": 5.3, "vCPU_hours": 0.23, "longest_run": "Our DFT code, revPBE single point (36 atoms, 24 k-points, spin-polarised): 47 s on 4 vCPUs (AMD EPYC)"}, {"method": "RPBE", "program": "our DFT code", "values": {"volume": 13.92, "a": 11.26, "b": 7.76, "c": 5.735}, "minus_measured": {"volume": 0.8, "a": 0.247, "b": 0.128, "c": 0.114}, "volume_above_measured_percent": 6.1, "vCPU_hours": 0.22, "longest_run": "Our DFT code, RPBE single point (36 atoms, 24 k-points, spin-polarised): 47 s on 4 vCPUs (AMD EPYC)"}], "GGAs with dispersion forces": [{"method": "BEEF-vdW", "program": "VASP 6.6.1", "values": {"volume": 13.62, "a": 11.176, "b": 7.708, "c": 5.693}, "minus_measured": {"volume": 0.5, "a": 0.163, "b": 0.076, "c": 0.072}, "volume_above_measured_percent": 3.8}, {"method": "optB86b-vdW", "program": "VASP 6.6.1", "values": {"volume": 13.21, "a": 11.061, "b": 7.651, "c": 5.62}, "minus_measured": {"volume": 0.09, "a": 0.048, "b": 0.019, "c": -0.001}, "volume_above_measured_percent": 0.7}, {"method": "optB88-vdW", "program": "VASP 6.6.1", "values": {"volume": 13.33, "a": 11.101, "b": 7.667, "c": 5.636}, "minus_measured": {"volume": 0.21, "a": 0.088, "b": 0.035, "c": 0.015}, "volume_above_measured_percent": 1.5}, {"method": "PBE+D3", "program": "our DFT code", "values": {"volume": 13.24, "a": 11.079, "b": 7.653, "c": 5.623}, "minus_measured": {"volume": 0.12, "a": 0.066, "b": 0.021, "c": 0.002}, "volume_above_measured_percent": 0.9, "vCPU_hours": 0.23, "longest_run": "Our DFT code, PBE+D3 single point (36 atoms, 24 k-points, spin-polarised): 47 s on 4 vCPUs (AMD EPYC)"}, {"method": "rev-vdW-DF2", "program": "VASP 6.6.1", "values": {"volume": 13.25, "a": 11.077, "b": 7.654, "c": 5.624}, "minus_measured": {"volume": 0.13, "a": 0.064, "b": 0.022, "c": 0.003}, "volume_above_measured_percent": 0.9}, {"method": "revPBE+D3", "program": "our DFT code", "values": {"volume": 13.27, "a": 11.072, "b": 7.658, "c": 5.633}, "minus_measured": {"volume": 0.15, "a": 0.059, "b": 0.026, "c": 0.012}, "volume_above_measured_percent": 1.1, "vCPU_hours": 0.22, "longest_run": "Our DFT code, revPBE+D3 single point (36 atoms, 24 k-points, spin-polarised): 47 s on 4 vCPUs (AMD EPYC)"}, {"method": "rVV10", "program": "VASP 6.6.1", "values": {"volume": 13.57, "a": 11.177, "b": 7.709, "c": 5.668}, "minus_measured": {"volume": 0.45, "a": 0.164, "b": 0.077, "c": 0.047}, "volume_above_measured_percent": 3.4}, {"method": "vdW-DF-cx", "program": "VASP 6.6.1", "values": {"volume": 13.11, "a": 11.033, "b": 7.635, "c": 5.605}, "minus_measured": {"volume": -0.01, "a": 0.02, "b": 0.003, "c": -0.016}, "volume_above_measured_percent": -0.1}, {"method": "vdW-DF2", "program": "VASP 6.6.1", "values": {"volume": 14.05, "a": 11.315, "b": 7.783, "c": 5.743}, "minus_measured": {"volume": 0.93, "a": 0.302, "b": 0.151, "c": 0.122}, "volume_above_measured_percent": 7.0}, {"method": "vdW-DF3-opt2", "program": "VASP 6.6.1", "values": {"volume": 13.19, "a": 11.064, "b": 7.644, "c": 5.613}, "minus_measured": {"volume": 0.07, "a": 0.051, "b": 0.012, "c": -0.008}, "volume_above_measured_percent": 0.5}], "meta-GGAs": [{"method": "MS2", "program": "VASP 6.6.1", "values": {"volume": 13.12, "a": 11.021, "b": 7.63, "c": 5.618}, "minus_measured": {"volume": 0.0, "a": 0.008, "b": -0.002, "c": -0.003}, "volume_above_measured_percent": 0.0}, {"method": "revTPSS", "program": "VASP 6.6.1", "values": {"volume": 13.27, "a": 11.073, "b": 7.665, "c": 5.628}, "minus_measured": {"volume": 0.15, "a": 0.06, "b": 0.033, "c": 0.007}, "volume_above_measured_percent": 1.1}, {"method": "r²SCAN", "program": "our DFT code", "values": {"volume": 13.18, "a": 11.044, "b": 7.638, "c": 5.625}, "minus_measured": {"volume": 0.06, "a": 0.031, "b": 0.006, "c": 0.004}, "volume_above_measured_percent": 0.4, "vCPU_hours": 0.34, "longest_run": "Our DFT code, r²SCAN single point with band energies (36 atoms, 24 k-points, bands at 58 k-points): 22 s on 16 vCPUs (AMD EPYC)"}, {"method": "r²SCAN", "program": "VASP 6.6.1", "values": {"volume": 13.18, "a": 11.045, "b": 7.64, "c": 5.625}, "minus_measured": {"volume": 0.06, "a": 0.032, "b": 0.008, "c": 0.004}, "volume_above_measured_percent": 0.5}, {"method": "r²SCAN", "program": "ABINIT 10.8.3", "values": {"volume": 13.18, "a": 11.047, "b": 7.637, "c": 5.623}, "minus_measured": {"volume": 0.06, "a": 0.034, "b": 0.005, "c": 0.002}, "volume_above_measured_percent": 0.4}, {"method": "r²SCAN+D3", "program": "our DFT code", "values": {"volume": 13.06, "a": 11.01, "b": 7.618, "c": 5.606}, "minus_measured": {"volume": -0.06, "a": -0.003, "b": -0.014, "c": -0.015}, "volume_above_measured_percent": -0.5, "vCPU_hours": 0.33, "longest_run": "Our DFT code, r²SCAN+D3 single point with band energies (36 atoms, 24 k-points, bands at 4 k-points): 25 s on 4 vCPUs (AMD EPYC)"}, {"method": "r²SCAN+D4", "program": "our DFT code", "values": {"volume": 13.1, "a": 11.021, "b": 7.624, "c": 5.612}, "minus_measured": {"volume": -0.02, "a": 0.008, "b": -0.008, "c": -0.009}, "volume_above_measured_percent": -0.2, "vCPU_hours": 0.31, "longest_run": "Our DFT code, r²SCAN+D4 single point with band energies (36 atoms, 24 k-points, bands at 4 k-points): 25 s on 4 vCPUs (AMD EPYC)"}, {"method": "r²SCAN+rVV10", "program": "our DFT code", "values": {"volume": 13.04, "a": 11.001, "b": 7.615, "c": 5.603}, "minus_measured": {"volume": -0.08, "a": -0.012, "b": -0.017, "c": -0.018}, "volume_above_measured_percent": -0.6, "vCPU_hours": 0.36, "longest_run": "Our DFT code, r²SCAN+rVV10 single point with band energies (36 atoms, 24 k-points, bands at 4 k-points): 21 s on 16 vCPUs (Intel Xeon)"}, {"method": "SCAN", "program": "VASP 6.6.1", "values": {"volume": 13.03, "a": 11.006, "b": 7.606, "c": 5.602}, "minus_measured": {"volume": -0.09, "a": -0.007, "b": -0.026, "c": -0.019}, "volume_above_measured_percent": -0.7}], "hybrid functionals": [{"method": "B3LYP", "program": "our DFT code", "values": {"volume": 13.54, "a": 11.173, "b": 7.687, "c": 5.676}, "minus_measured": {"volume": 0.42, "a": 0.16, "b": 0.055, "c": 0.055}, "volume_above_measured_percent": 3.2, "vCPU_hours": 1.0, "longest_run": "Our DFT code, B3LYP relaxation (36 atoms, 8 k-points, 7 steps): 1.7 min on 16 vCPUs (Intel Xeon)"}, {"method": "HSE06", "program": "our DFT code", "values": {"volume": 13.19, "a": 11.05, "b": 7.634, "c": 5.627}, "minus_measured": {"volume": 0.07, "a": 0.037, "b": 0.002, "c": 0.006}, "volume_above_measured_percent": 0.5, "vCPU_hours": 0.73, "longest_run": "Our DFT code, HSE06 relaxation (36 atoms, 8 k-points, 5 steps): 50 s on 16 vCPUs (AMD EPYC)"}, {"method": "HSE06", "program": "VASP 6.6.1", "values": {"volume": 13.17, "a": 11.045, "b": 7.626, "c": 5.627}, "minus_measured": {"volume": 0.05, "a": 0.032, "b": -0.006, "c": 0.006}, "volume_above_measured_percent": 0.3}, {"method": "HSE06+D3", "program": "our DFT code", "values": {"volume": 12.85, "a": 10.958, "b": 7.579, "c": 5.572}, "minus_measured": {"volume": -0.27, "a": -0.055, "b": -0.053, "c": -0.049}, "volume_above_measured_percent": -2.1, "vCPU_hours": 0.81, "longest_run": "Our DFT code, HSE06+D3 relaxation (36 atoms, 8 k-points, 6 steps): 48 s on 16 vCPUs (AMD EPYC)"}, {"method": "HSEsol", "program": "our DFT code", "values": {"volume": 12.87, "a": 10.971, "b": 7.58, "c": 5.572}, "minus_measured": {"volume": -0.25, "a": -0.042, "b": -0.052, "c": -0.049}, "volume_above_measured_percent": -1.9, "vCPU_hours": 1.9, "longest_run": "Our DFT code, HSEsol relaxation (36 atoms, 8 k-points, 8 steps): 4.7 min on 16 vCPUs (AMD EPYC)"}, {"method": "PBE0", "program": "our DFT code", "values": {"volume": 13.18, "a": 11.05, "b": 7.633, "c": 5.626}, "minus_measured": {"volume": 0.06, "a": 0.037, "b": 0.001, "c": 0.005}, "volume_above_measured_percent": 0.4, "vCPU_hours": 0.75, "longest_run": "Our DFT code, PBE0 relaxation (36 atoms, 8 k-points, 5 steps): 59 s on 16 vCPUs (AMD EPYC)"}, {"method": "r²SCAN0", "program": "our DFT code", "values": {"volume": 13.0, "a": 10.988, "b": 7.601, "c": 5.605}, "minus_measured": {"volume": -0.12, "a": -0.025, "b": -0.031, "c": -0.016}, "volume_above_measured_percent": -0.9, "vCPU_hours": 0.7, "longest_run": "Our DFT code, r²SCAN0 relaxation (36 atoms, 8 k-points, 6 steps): 57 s on 16 vCPUs (AMD EPYC)"}, {"method": "r²SCANh", "program": "our DFT code", "values": {"volume": 13.11, "a": 11.02, "b": 7.622, "c": 5.617}, "minus_measured": {"volume": -0.01, "a": 0.007, "b": -0.01, "c": -0.004}, "volume_above_measured_percent": -0.1, "vCPU_hours": 0.76, "longest_run": "Our DFT code, r²SCANh relaxation (36 atoms, 8 k-points, 6 steps): 50 s on 16 vCPUs (AMD EPYC)"}]}, "without_a_value": [{"methods": ["LAK in VASP"], "why": "It gave no result. The electrons did not reach self-consistency."}, {"methods": ["r²SCAN-L in VASP"], "why": "Our set-up doesn't run it."}, {"methods": ["OFR2 in VASP"], "why": "Our set-up doesn't run it."}]}